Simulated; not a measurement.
{"formula": "IrAl", "space_group": "Pm-3m", "property": "formation and cohesive energy", "units": {"formation energy": "eV per atom", "cohesive energy": "eV per atom"}, "notes": ["A measured enthalpy of formation is usually for about 298 K, and from the elements in their standard states. It includes zero-point motion and the heat that the compound and its elements take up from 0 K, which a calculated formation energy leaves out.", "The starting structure is a calculated one from the Open Quantum Materials Database, with 2 atoms in the primitive cell.", "A method without structure_from relaxed the crystal itself. Its time sums all of its runs on this crystal, with any search of magnetic orders. A method with structure_from starts from that ground state, whose runs its time leaves out, and so does one with relaxed_again_from, which then relaxes the crystal by its own method. Runs on elements and free atoms, which many crystals share, are mostly left out too. Machines differ, so like runs' times can differ severalfold. K-points are counted before symmetry."], "measured": [{"quantity": "enthalpy of formation", "value": -0.961, "conditions": "give or take 0.018, by direct synthesis calorimetry, taken here to be of the form with space group Pm-3m", "source": "Jung and Kleppa, Metallurgical Transactions B, 1992"}, {"quantity": "cohesive energy", "value": 6.12, "conditions": "as an enthalpy, which we made from the first enthalpy of formation above and the elements' measured enthalpies of atomisation at 298 K", "source": "for the elements, Li, A Compendium of Geochemistry, 2000, Table I-2, mostly from the NBS tables of 1982; Cox et al., CODATA Key Values for Thermodynamics, 1989", "remark": "Vibrations, and the free atoms' spin–orbit coupling, usually put such a value below the cohesive energy that is calculated without them, most of all with light or with heavy elements."}], "calculated": {"learned potentials": [{"method": "MACE-MPA-0 (a learned potential that was trained on PBE), at its own relaxed structure and not DFT's", "program": "UPET 0.3.1; MACE 0.3.16; ASE 3.30", "values": {"formation energy": -0.956}, "minus_measured": {"formation energy": 0.005}, "vCPU_hours": 0.19, "longest_run": "The learned potentials MACE-MPA-0, PET-MAD, PET-OMat and PET-OMATPES, relaxation in each (11 atoms): 32 s on 4 vCPUs (AMD EPYC)", "time_is_shared_with": ["PET-MAD", "PET-OMATPES", "PET-OMat"]}, {"method": "PET-MAD (a learned potential that was trained on r²SCAN), at its own relaxed structure and not DFT's", "program": "UPET 0.3.1; MACE 0.3.16; ASE 3.30", "values": {"formation energy": -1.045}, "minus_measured": {"formation energy": -0.084}, "vCPU_hours": 0.19, "longest_run": "The learned potentials MACE-MPA-0, PET-MAD, PET-OMat and PET-OMATPES, relaxation in each (11 atoms): 32 s on 4 vCPUs (AMD EPYC)", "time_is_shared_with": ["PET-OMATPES", "PET-OMat", "MACE-MPA-0"]}, {"method": "PET-OMat (a learned potential that was trained on PBE), at its own relaxed structure and not DFT's", "program": "UPET 0.3.1; MACE 0.3.16; ASE 3.30", "values": {"formation energy": -0.954}, "minus_measured": {"formation energy": 0.007}, "vCPU_hours": 0.19, "longest_run": "The learned potentials MACE-MPA-0, PET-MAD, PET-OMat and PET-OMATPES, relaxation in each (11 atoms): 32 s on 4 vCPUs (AMD EPYC)", "time_is_shared_with": ["PET-MAD", "PET-OMATPES", "MACE-MPA-0"]}, {"method": "PET-OMATPES (a learned potential that was trained on r²SCAN), at its own relaxed structure and not DFT's", "program": "UPET 0.3.1; MACE 0.3.16; ASE 3.30", "values": {"formation energy": -1.064}, "minus_measured": {"formation energy": -0.103}, "vCPU_hours": 0.19, "longest_run": "The learned potentials MACE-MPA-0, PET-MAD, PET-OMat and PET-OMATPES, relaxation in each (11 atoms): 32 s on 4 vCPUs (AMD EPYC)", "time_is_shared_with": ["PET-MAD", "PET-OMat", "MACE-MPA-0"]}], "the local density approximation": [{"method": "LDA", "program": "our DFT code", "notes": ["Its PAW files were made for PBE, and in tests two programs' LDA formation energies typically differed by 0.01 eV per atom, and by 0.02 in oxides."], "values": {"formation energy": -0.954}, "minus_measured": {"formation energy": 0.007}, "vCPU_hours": 0.1, "longest_run": "Our DFT code, LDA relaxation (2 atoms, 3,456 k-points, 5 steps): 19 s on 4 vCPUs (Intel Xeon)"}], "GGAs": [{"method": "AM05", "program": "VASP 6.6.1", "values": {"formation energy": -0.917}, "minus_measured": {"formation energy": 0.044}}, {"method": "BLYP", "program": "our DFT code", "values": {"formation energy": -0.962}, "minus_measured": {"formation energy": -0.001}, "vCPU_hours": 0.11, "longest_run": "Our DFT code, BLYP relaxation (2 atoms, 3,456 k-points, 5 steps): 19 s on 4 vCPUs (Intel Xeon)"}, {"method": "PBE", "program": "VASP 6.6.1", "values": {"formation energy": -0.935}, "minus_measured": {"formation energy": 0.026}}, {"method": "PBE", "program": "our DFT code", "values": {"formation energy": -0.927}, "minus_measured": {"formation energy": 0.034}, "vCPU_hours": 0.057, "longest_run": "Our DFT code, PBE relaxation (2 atoms, 8,788 k-points, 4 steps): 9 s on 4 vCPUs (AMD EPYC)"}, {"method": "PBEsol", "program": "our DFT code", "values": {"formation energy": -0.926}, "minus_measured": {"formation energy": 0.035}, "vCPU_hours": 0.1, "longest_run": "Our DFT code, PBEsol relaxation (2 atoms, 3,456 k-points, 5 steps): 18 s on 4 vCPUs (Intel Xeon)"}, {"method": "PBEsol", "program": "VASP 6.6.1", "values": {"formation energy": -0.929}, "minus_measured": {"formation energy": 0.032}}, {"method": "revPBE", "program": "our DFT code", "values": {"formation energy": -0.922}, "minus_measured": {"formation energy": 0.039}, "vCPU_hours": 0.096, "longest_run": "Our DFT code, revPBE relaxation (2 atoms, 8,788 k-points, 5 steps): 23 s on 4 vCPUs (Intel Xeon)"}, {"method": "RPBE", "program": "our DFT code", "values": {"formation energy": -0.92}, "minus_measured": {"formation energy": 0.041}, "vCPU_hours": 0.069, "longest_run": "Our DFT code, RPBE relaxation (2 atoms, 8,788 k-points, 4 steps): 10 s on 4 vCPUs (Intel Xeon)"}], "GGAs with dispersion forces": [{"method": "BEEF-vdW", "program": "VASP 6.6.1", "values": {"formation energy": -0.947}, "minus_measured": {"formation energy": 0.014}}, {"method": "optB86b-vdW", "program": "VASP 6.6.1", "values": {"formation energy": -0.93}, "minus_measured": {"formation energy": 0.031}}, {"method": "optB88-vdW", "program": "VASP 6.6.1", "values": {"formation energy": -0.955}, "minus_measured": {"formation energy": 0.006}}, {"method": "PBE+D3", "program": "our DFT code", "values": {"formation energy": -0.966}, "minus_measured": {"formation energy": -0.005}, "vCPU_hours": 0.056, "longest_run": "Our DFT code, PBE+D3 relaxation (2 atoms, 8,788 k-points, 4 steps): 8 s on 4 vCPUs (AMD EPYC)"}, {"method": "rev-vdW-DF2", "program": "VASP 6.6.1", "values": {"formation energy": -0.932}, "minus_measured": {"formation energy": 0.029}}, {"method": "revPBE+D3", "program": "our DFT code", "values": {"formation energy": -0.997}, "minus_measured": {"formation energy": -0.036}, "vCPU_hours": 0.1, "longest_run": "Our DFT code, revPBE+D3 relaxation (2 atoms, 3,456 k-points, 5 steps): 19 s on 4 vCPUs (Intel Xeon)"}, {"method": "rVV10", "program": "VASP 6.6.1", "values": {"formation energy": -0.895}, "minus_measured": {"formation energy": 0.066}}, {"method": "vdW-DF-cx", "program": "VASP 6.6.1", "values": {"formation energy": -0.926}, "minus_measured": {"formation energy": 0.035}}, {"method": "vdW-DF2", "program": "VASP 6.6.1", "values": {"formation energy": -0.917}, "minus_measured": {"formation energy": 0.044}}, {"method": "vdW-DF3-opt2", "program": "VASP 6.6.1", "values": {"formation energy": -0.932}, "minus_measured": {"formation energy": 0.029}}, {"method": "BEEF-vdW, with its ensemble's spread", "program": "VASP 6.6.1", "relaxed_again_from": "r²SCAN", "uncertainty_of_the_calculation": {"formation energy": 0.08}, "values": {"formation energy": -0.947}, "minus_measured": {"formation energy": 0.014}}], "meta-GGAs": [{"method": "LAK", "program": "VASP 6.6.1", "values": {"formation energy": -1.07}, "minus_measured": {"formation energy": -0.109}}, {"method": "MS2", "program": "VASP 6.6.1", "values": {"formation energy": -0.945}, "minus_measured": {"formation energy": 0.016}}, {"method": "OFR2", "program": "VASP 6.6.1", "notes": ["In our tests this functional took one or more elements, which it isn't run on, to energies that seem too low by over 0.1 eV per atom. A compound could do the same."], "values": {"formation energy": -0.933}, "minus_measured": {"formation energy": 0.028}}, {"method": "revTPSS", "program": "VASP 6.6.1", "notes": ["In our tests this functional took one or more elements, which it isn't run on, to energies that seem too low by over 0.1 eV per atom. A compound could do the same."], "values": {"formation energy": -0.921}, "minus_measured": {"formation energy": 0.04}}, {"method": "r²SCAN", "program": "our DFT code", "values": {"formation energy": -1.037, "cohesive energy": 6.39}, "minus_measured": {"formation energy": -0.076, "cohesive energy": 0.27}, "vCPU_hours": 0.12, "longest_run": "Our DFT code, r²SCAN relaxation (2 atoms, 8,788 k-points, 5 steps): 24 s on 4 vCPUs (Intel Xeon)"}, {"method": "r²SCAN", "program": "VASP 6.6.1", "values": {"formation energy": -1.044, "cohesive energy": 6.39}, "minus_measured": {"formation energy": -0.083, "cohesive energy": 0.27}}, {"method": "r²SCAN", "program": "ABINIT 10.8.3", "values": {"formation energy": -1.035}, "minus_measured": {"formation energy": -0.074}}, {"method": "r²SCAN+D3", "program": "our DFT code", "values": {"formation energy": -1.055}, "minus_measured": {"formation energy": -0.094}, "vCPU_hours": 0.084, "longest_run": "Our DFT code, r²SCAN+D3 single point with band energies (2 atoms, 13×13×13 k-mesh, bands at 288 k-points): 13 s on 4 vCPUs (Intel Xeon)"}, {"method": "r²SCAN+D4", "program": "our DFT code", "values": {"formation energy": -1.05}, "minus_measured": {"formation energy": -0.089}, "vCPU_hours": 0.099, "longest_run": "Our DFT code, r²SCAN+D4 relaxation (2 atoms, 8,788 k-points, 5 steps): 23 s on 4 vCPUs (Intel Xeon)"}, {"method": "r²SCAN+rVV10", "program": "our DFT code", "values": {"formation energy": -1.016, "cohesive energy": 6.69}, "minus_measured": {"formation energy": -0.055, "cohesive energy": 0.57}, "vCPU_hours": 0.12, "longest_run": "Our DFT code, r²SCAN+rVV10 relaxation (2 atoms, 8,788 k-points, 5 steps): 26 s on 4 vCPUs (Intel Xeon)"}, {"method": "r²SCAN-L", "program": "VASP 6.6.1", "notes": ["In our tests this functional took one or more elements, which it isn't run on, to energies that seem too low by over 0.1 eV per atom. A compound could do the same."], "values": {"formation energy": -0.95}, "minus_measured": {"formation energy": 0.011}}, {"method": "SCAN", "program": "VASP 6.6.1", "values": {"formation energy": -1.213}, "minus_measured": {"formation energy": -0.252}}, {"method": "r²SCAN+rVV10, corrected for spin–orbit coupling", "program": "our DFT code", "structure_from": "r²SCAN+rVV10", "spin_orbit_shift_from": {"formation energy": "r²SCAN+rVV10+SOC in our DFT code", "cohesive energy": "r²SCAN+rVV10+SOC in our DFT code"}, "values": {"formation energy": -0.988, "cohesive energy": 6.29}, "minus_measured": {"formation energy": -0.027, "cohesive energy": 0.17}, "vCPU_hours": 0.027, "longest_run": "Our DFT code, r²SCAN+rVV10+SOC single point with density of states (2 atoms, 5,324 k-points): 24 s on 4 vCPUs (Intel Xeon)"}, {"method": "r²SCAN, corrected for spin–orbit coupling", "program": "our DFT code", "structure_from": "r²SCAN", "spin_orbit_shift_from": {"formation energy": "r²SCAN+SOC in our DFT code", "cohesive energy": "r²SCAN+SOC in our DFT code"}, "values": {"formation energy": -1.009, "cohesive energy": 6.0}, "minus_measured": {"formation energy": -0.048, "cohesive energy": -0.12}, "vCPU_hours": 0.029, "longest_run": "Our DFT code, r²SCAN+SOC single point with density of states (2 atoms, 5,324 k-points): 26 s on 4 vCPUs (Intel Xeon)"}], "hybrid functionals": [{"method": "B3LYP", "program": "our DFT code", "values": {"formation energy": -1.207}, "minus_measured": {"formation energy": -0.246}, "vCPU_hours": 5.3, "longest_run": "Our DFT code, B3LYP single point, with its SCF unconverged (2 atoms, 1,458 k-points, spin-polarised): 7.2 min on 16 vCPUs (Intel Xeon)"}, {"method": "HSE06", "program": "our DFT code", "values": {"formation energy": -1.168}, "minus_measured": {"formation energy": -0.207}, "vCPU_hours": 1.4, "longest_run": "Our DFT code, HSE06 relaxation (2 atoms, 1,458 k-points, 4 steps): 93 s on 16 vCPUs (AMD EPYC)"}, {"method": "HSE06", "program": "VASP 6.6.1", "values": {"formation energy": -1.173}, "minus_measured": {"formation energy": -0.212}}, {"method": "HSE06+D3", "program": "our DFT code", "values": {"formation energy": -1.22}, "minus_measured": {"formation energy": -0.259}, "vCPU_hours": 1.3, "longest_run": "Our DFT code, HSE06+D3 single point (2 atoms, 1,458 k-points, spin-polarised): 91 s on 16 vCPUs (Intel Xeon)"}, {"method": "HSEsol", "program": "our DFT code", "values": {"formation energy": -1.17}, "minus_measured": {"formation energy": -0.209}, "vCPU_hours": 2.1, "longest_run": "Our DFT code, HSEsol relaxation (2 atoms, 1,458 k-points, 5 steps): 2.9 min on 16 vCPUs (Intel Xeon)"}, {"method": "PBE0", "program": "our DFT code", "values": {"formation energy": -1.217}, "minus_measured": {"formation energy": -0.256}, "vCPU_hours": 2.5, "longest_run": "Our DFT code, PBE0 single point (2 atoms, 1,458 k-points, spin-polarised): 3.2 min on 16 vCPUs (Intel Xeon)"}, {"method": "r²SCAN0", "program": "our DFT code", "values": {"formation energy": -1.326}, "minus_measured": {"formation energy": -0.365}, "vCPU_hours": 1.7, "longest_run": "Our DFT code, r²SCAN0 single point (2 atoms, 1,458 k-points): 1.9 min on 16 vCPUs (Intel Xeon)"}, {"method": "r²SCANh", "program": "our DFT code", "values": {"formation energy": -1.152}, "minus_measured": {"formation energy": -0.191}, "vCPU_hours": 2.4, "longest_run": "Our DFT code, r²SCANh single point (2 atoms, 1,458 k-points, spin-polarised): 4.3 min on 16 vCPUs (Intel Xeon)"}, {"method": "HSE06, corrected for spin–orbit coupling", "program": "our DFT code", "structure_from": "HSE06", "spin_orbit_shift_from": {"formation energy": "r²SCAN+SOC in our DFT code"}, "values": {"formation energy": -1.14}, "minus_measured": {"formation energy": -0.179}, "vCPU_hours": 0.011, "longest_run": "Our DFT code, r²SCAN+SOC single point with density of states (2 atoms, 5,324 k-points): 10 s on 4 vCPUs (AMD EPYC)"}], "the RPA": [{"method": "RPA", "program": "VASP 6.6.1", "structure_from": "r²SCAN", "uncertainty_of_the_calculation": {"formation energy": 0.03, "cohesive energy": 0.14}, "notes": ["The RPA's orbitals, r²SCAN's and not PBEsol's, were chosen here partly because they matched measured energies and volumes slightly better, in tests that may have included this crystal."], "values": {"formation energy": -0.99, "cohesive energy": 6.22}, "minus_measured": {"formation energy": -0.03, "cohesive energy": 0.1}}]}, "without_a_value": [{"methods": ["AFQMC on cohesion, on r²SCAN in our DFT code"], "why": "Our set-up doesn't run it: As it's set up here, AFQMC walks closed shells at one k-point, so it takes only an insulator without moments, and this crystal isn't one."}, {"methods": ["diffusion Monte Carlo on cohesion, on r²SCAN in our DFT code"], "why": "Our set-up doesn't run it: As it's set up here, diffusion Monte Carlo takes only an insulator without moments, and this crystal isn't one."}]}